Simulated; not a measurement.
{"formula": "TiC", "space_group": "Fm-3m", "property": "heat capacity and entropy", "units": {"heat capacity": "J/(K·mol of atoms)", "standard entropy": "J/(K·mol of atoms)"}, "notes": ["A measured heat capacity is at constant pressure, and so tends to lie above one at constant volume. It also includes any share of the spins and of the conduction electrons.", "A measured entropy includes any share of the spins and of the conduction electrons, and what expansion adds, which a value at a fixed volume leaves out.", "The starting structure is a measured one from the Crystallography Open Database, with 2 atoms in the primitive cell.", "A method without structure_from relaxed the crystal itself. Its time sums all of its runs on this crystal, with any search of magnetic orders. A method with structure_from starts from that ground state, whose runs its time leaves out, and so does one with relaxed_again_from, which then relaxes the crystal by its own method. Runs on elements and free atoms, which many crystals share, are mostly left out too. Machines differ, so like runs' times can differ severalfold. K-points are counted before symmetry."], "measured": [{"quantity": "heat capacity", "value": 16.95, "conditions": "at 300 K", "source": "quoted by Nath et al., arXiv:1603.06924, 2016"}, {"quantity": "standard entropy", "value": 12.35, "conditions": "at 298 K", "source": "quoted by Ushakov et al., Materials, 2019"}], "calculated": {"learned potentials": [{"method": "PET-MAD, quasi-harmonic to first order, at constant pressure, on a structure that the potential relaxed and DFT didn't, at 300 K", "program": "the learned potential PET-MAD", "relaxed_again_from": "r²SCAN", "calculation": "quasi-harmonic phonons in a learned potential", "values": {"heat capacity": 18.0}, "minus_measured": {"heat capacity": 1.1}, "vCPU_hours": 0.069, "longest_run": "The learned potential PET-MAD, relaxation, and quasi-harmonic phonons in supercells (2-atom unit cell): 45 s on 4 vCPUs (AMD EPYC)"}, {"method": "PET-OMAD, quasi-harmonic to first order, at constant pressure, on a structure that the potential relaxed and DFT didn't, at 300 K", "program": "the learned potential PET-OMAD", "relaxed_again_from": "r²SCAN", "calculation": "quasi-harmonic phonons in a learned potential", "values": {"heat capacity": 17.8}, "minus_measured": {"heat capacity": 0.9}, "vCPU_hours": 0.05, "longest_run": "The learned potential PET-OMAD, relaxation, and quasi-harmonic phonons in supercells (2-atom unit cell): 31 s on 4 vCPUs (AMD EPYC)"}, {"method": "PET-OMat, quasi-harmonic to first order, at constant pressure, on a structure that the potential relaxed and DFT didn't, at 300 K", "program": "the learned potential PET-OMat", "relaxed_again_from": "r²SCAN", "calculation": "quasi-harmonic phonons in a learned potential", "values": {"heat capacity": 17.9}, "minus_measured": {"heat capacity": 0.9}, "vCPU_hours": 0.049, "longest_run": "The learned potential PET-OMat, relaxation, and quasi-harmonic phonons in supercells (2-atom unit cell): 33 s on 4 vCPUs (AMD EPYC)"}], "GGAs": [{"method": "PBEsol, quasi-harmonic to first order, at constant pressure, with the electrons' part, if any, at 300 K, on the crystal relaxed again in that", "program": "The DFT code; the learned potential PET-OMAD; the learned potential PET-MAD; the learned potential PET-OMat", "relaxed_again_from": "r²SCAN", "calculation": "quasi-harmonic phonons", "notes": ["Learned potentials only chose its wavevectors and screened its stability."], "values": {"heat capacity": 17.2}, "minus_measured": {"heat capacity": 0.2}, "vCPU_hours": 0.19, "longest_run": "PBEsol single point (8 atoms, 385 k-points): 8 s on 4 vCPUs (AMD EPYC)"}], "meta-GGAs": [{"method": "r²SCAN, quasi-harmonic to first order, at constant pressure, with the electrons' part, if any, at 300 K", "program": "The DFT code; the learned potential PET-OMAD; the learned potential PET-MAD; the learned potential PET-OMat", "structure_from": "r²SCAN", "calculation": "quasi-harmonic phonons", "notes": ["Learned potentials only chose its wavevectors and screened its stability."], "values": {"heat capacity": 17.3}, "minus_measured": {"heat capacity": 0.4}, "vCPU_hours": 0.33, "longest_run": "r²SCAN single point (8 atoms, 396 k-points): 19 s on 4 vCPUs (AMD EPYC)"}]}}